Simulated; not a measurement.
{"formula": "NaNbO3", "space_group": "Pbcm", "property": "formation and cohesive energy", "units": {"formation energy": "eV per atom", "cohesive energy": "eV per atom"}, "notes": ["A measured enthalpy of formation is usually for about 298 K, and from the elements in their standard states. It includes zero-point motion and the heat that the compound and its elements take up from 0 K, which a calculated formation energy leaves out.", "The measured volume is a single paper's, mostly at room temperature, and other papers' can differ from it by 1 or 2%.", "The starting structure is a measured one from the Crystallography Open Database, with 40 atoms in the primitive cell.", "A method without structure_from relaxed the crystal itself. Its time sums all of its runs on this crystal, with any search of magnetic orders. A method with structure_from starts from that ground state, whose runs its time leaves out, and so does one with relaxed_again_from, which then relaxes the crystal by its own method. Runs on elements and free atoms, which many crystals share, are mostly left out too. Machines differ, so like runs' times can differ severalfold. K-points are counted before symmetry."], "measured": [{"quantity": "enthalpy of formation", "value": -2.692, "conditions": "at 298 K, by oxide melt solution calorimetry, taken here to be of the form with space group Pbcm", "source": "Sahu et al., Journal of Materials Chemistry C, 2015"}, {"quantity": "cohesive energy", "value": 5.96, "conditions": "as an enthalpy, which we made from the first enthalpy of formation above and the elements' measured enthalpies of atomisation at 298 K", "source": "for the elements, Cox et al., CODATA Key Values for Thermodynamics, 1989; McBride et al., NASA Glenn Coefficients for Calculating Thermodynamic Properties of Individual Species, 2002", "remark": "Vibrations, and the free atoms' spin–orbit coupling, usually put such a value below the cohesive energy that is calculated without them, most of all with light or with heavy elements."}], "calculated": {"the local density approximation": [{"method": "LDA", "program": "our DFT code", "notes": ["Its PAW files were made for PBE, and in tests two programs' LDA formation energies typically differed by 0.01 eV per atom, and by 0.02 in oxides."], "values": {"formation energy": -2.809}, "minus_measured": {"formation energy": -0.117}, "volume_above_measured_percent": -4.1, "vCPU_hours": 0.34, "longest_run": "Our DFT code, LDA relaxation (40 atoms, 18 k-points, 6 steps): 24 s on 16 vCPUs (Intel Xeon)"}], "GGAs": [{"method": "BLYP", "program": "our DFT code", "values": {"formation energy": -2.661}, "minus_measured": {"formation energy": 0.031}, "volume_above_measured_percent": 5.7, "vCPU_hours": 0.34, "longest_run": "Our DFT code, BLYP single point (40 atoms, 18 k-points, spin-polarised): 73 s on 4 vCPUs (Intel Xeon)"}, {"method": "PBE", "program": "VASP 6.6.1", "values": {"formation energy": -2.506}, "minus_measured": {"formation energy": 0.186}, "volume_above_measured_percent": 3.2}, {"method": "PBE", "program": "our DFT code", "values": {"formation energy": -2.503}, "minus_measured": {"formation energy": 0.189}, "volume_above_measured_percent": 3.2, "vCPU_hours": 0.49, "longest_run": "Our DFT code, PBE single point (40 atoms, 18 k-points, spin-polarised): 74 s on 4 vCPUs (Intel Xeon)"}, {"method": "PBEsol", "program": "our DFT code", "values": {"formation energy": -2.557}, "minus_measured": {"formation energy": 0.135}, "volume_above_measured_percent": -0.4, "vCPU_hours": 0.58, "longest_run": "Our DFT code, PBEsol single point with band energies (40 atoms, 18 k-points, bands at 48 k-points): 44 s on 16 vCPUs (Intel Xeon)"}, {"method": "PBEsol", "program": "VASP 6.6.1", "values": {"formation energy": -2.564}, "minus_measured": {"formation energy": 0.128}, "volume_above_measured_percent": -0.3}, {"method": "revPBE", "program": "our DFT code", "values": {"formation energy": -2.367}, "minus_measured": {"formation energy": 0.325}, "volume_above_measured_percent": 6.4, "vCPU_hours": 0.36, "longest_run": "Our DFT code, revPBE relaxation (40 atoms, 12 k-points, 8 steps): 28 s on 4 vCPUs (AMD EPYC)"}, {"method": "RPBE", "program": "our DFT code", "values": {"formation energy": -2.36}, "minus_measured": {"formation energy": 0.332}, "volume_above_measured_percent": 7.3, "vCPU_hours": 0.37, "longest_run": "Our DFT code, RPBE single point (40 atoms, 18 k-points, spin-polarised): 74 s on 4 vCPUs (Intel Xeon)"}], "GGAs with dispersion forces": [{"method": "BEEF-vdW", "program": "VASP 6.6.1", "values": {"formation energy": -2.513}, "minus_measured": {"formation energy": 0.179}, "volume_above_measured_percent": 4.6}, {"method": "optB86b-vdW", "program": "VASP 6.6.1", "values": {"formation energy": -2.673}, "minus_measured": {"formation energy": 0.019}, "volume_above_measured_percent": 0.4}, {"method": "optB88-vdW", "program": "VASP 6.6.1", "values": {"formation energy": -2.769}, "minus_measured": {"formation energy": -0.077}, "volume_above_measured_percent": 0.9}, {"method": "PBE+D3", "program": "our DFT code", "values": {"formation energy": -2.545}, "minus_measured": {"formation energy": 0.147}, "volume_above_measured_percent": 0.2, "vCPU_hours": 0.46, "longest_run": "Our DFT code, PBE+D3 single point with band energies (40 atoms, 18 k-points, bands at 37 k-points): 54 s on 16 vCPUs (Intel Xeon)"}, {"method": "rev-vdW-DF2", "program": "VASP 6.6.1", "values": {"formation energy": -2.651}, "minus_measured": {"formation energy": 0.041}, "volume_above_measured_percent": 0.7}, {"method": "revPBE+D3", "program": "our DFT code", "values": {"formation energy": -2.452}, "minus_measured": {"formation energy": 0.24}, "volume_above_measured_percent": 0.3, "vCPU_hours": 0.3, "longest_run": "Our DFT code, revPBE+D3 single point with band energies (40 atoms, 18 k-points, bands at 37 k-points): 24 s on 16 vCPUs (Intel Xeon)"}, {"method": "rVV10", "program": "VASP 6.6.1", "values": {"formation energy": -2.711}, "minus_measured": {"formation energy": -0.019}, "volume_above_measured_percent": 2.5}, {"method": "vdW-DF-cx", "program": "VASP 6.6.1", "values": {"formation energy": -2.605}, "minus_measured": {"formation energy": 0.087}, "volume_above_measured_percent": 0.5}, {"method": "vdW-DF2", "program": "VASP 6.6.1", "values": {"formation energy": -2.854}, "minus_measured": {"formation energy": -0.162}, "volume_above_measured_percent": 5.8}, {"method": "vdW-DF3-opt2", "program": "VASP 6.6.1", "values": {"formation energy": -2.69}, "minus_measured": {"formation energy": 0.002}, "volume_above_measured_percent": 0.0}], "meta-GGAs": [{"method": "LAK", "program": "VASP 6.6.1", "values": {"formation energy": -2.802}, "minus_measured": {"formation energy": -0.11}, "volume_above_measured_percent": 1.3}, {"method": "MS2", "program": "VASP 6.6.1", "values": {"formation energy": -2.568}, "minus_measured": {"formation energy": 0.124}, "volume_above_measured_percent": -0.4}, {"method": "revTPSS", "program": "VASP 6.6.1", "notes": ["In our tests this functional took one or more elements, which it isn't run on, to energies that seem too low by over 0.1 eV per atom. A compound could do the same."], "values": {"formation energy": -2.49}, "minus_measured": {"formation energy": 0.202}, "volume_above_measured_percent": 1.4}, {"method": "r²SCAN", "program": "our DFT code", "values": {"formation energy": -2.74, "cohesive energy": 5.95}, "minus_measured": {"formation energy": -0.048, "cohesive energy": -0.01}, "volume_above_measured_percent": -0.2, "vCPU_hours": 0.38, "longest_run": "Our DFT code, r²SCAN single point with band energies (40 atoms, 18 k-points, bands at 48 k-points): 25 s on 16 vCPUs (Intel Xeon)"}, {"method": "r²SCAN", "program": "VASP 6.6.1", "values": {"formation energy": -2.756, "cohesive energy": 5.94}, "minus_measured": {"formation energy": -0.064, "cohesive energy": -0.02}, "volume_above_measured_percent": -0.4}, {"method": "r²SCAN", "program": "ABINIT 10.8.3", "notes": ["With this program's PAW files, the formation energies of some oxides, nitrides and fluorides lay 0.04 to 0.07 eV per atom from another program's in tests."], "values": {"formation energy": -2.741}, "minus_measured": {"formation energy": -0.049}, "volume_above_measured_percent": 0.1}, {"method": "r²SCAN+D3", "program": "our DFT code", "values": {"formation energy": -2.765}, "minus_measured": {"formation energy": -0.073}, "volume_above_measured_percent": -1.4, "vCPU_hours": 0.9, "longest_run": "Our DFT code, r²SCAN+D3 single point with band energies (40 atoms, 18 k-points, bands at 38 k-points): 62 s on 16 vCPUs (Intel Xeon)"}, {"method": "r²SCAN+D4", "program": "our DFT code", "values": {"formation energy": -2.778}, "minus_measured": {"formation energy": -0.086}, "volume_above_measured_percent": -0.9, "vCPU_hours": 0.5, "longest_run": "Our DFT code, r²SCAN+D4 single point (40 atoms, 18 k-points, spin-polarised): 82 s on 4 vCPUs (Intel Xeon)"}, {"method": "r²SCAN+rVV10", "program": "our DFT code", "values": {"formation energy": -2.779, "cohesive energy": 6.07}, "minus_measured": {"formation energy": -0.087, "cohesive energy": 0.11}, "volume_above_measured_percent": -1.3, "vCPU_hours": 0.55, "longest_run": "Our DFT code, r²SCAN+rVV10 single point (40 atoms, 18 k-points, spin-polarised): 33 s on 16 vCPUs (Intel Xeon)"}, {"method": "SCAN", "program": "VASP 6.6.1", "values": {"formation energy": -2.769}, "minus_measured": {"formation energy": -0.077}, "volume_above_measured_percent": -1.1}], "hybrid functionals": [{"method": "B3LYP", "program": "our DFT code", "values": {"formation energy": -2.774}, "minus_measured": {"formation energy": -0.082}, "volume_above_measured_percent": 2.0, "vCPU_hours": 1.4, "longest_run": "Our DFT code, B3LYP relaxation (40 atoms, 12 k-points, 6 steps): 1.9 min on 16 vCPUs (Intel Xeon)"}, {"method": "HSE06", "program": "our DFT code", "values": {"formation energy": -2.584}, "minus_measured": {"formation energy": 0.108}, "volume_above_measured_percent": -0.3, "vCPU_hours": 0.96, "longest_run": "Our DFT code, HSE06 single point with band energies (40 atoms, 18 k-points, bands at 4 k-points): 70 s on 16 vCPUs (AMD EPYC)"}, {"method": "HSE06", "program": "VASP 6.6.1", "values": {"formation energy": -2.588}, "minus_measured": {"formation energy": 0.104}, "volume_above_measured_percent": -0.2}, {"method": "HSE06+D3", "program": "our DFT code", "values": {"formation energy": -2.608}, "minus_measured": {"formation energy": 0.084}, "volume_above_measured_percent": -3.6, "vCPU_hours": 1.2, "longest_run": "Our DFT code, HSE06+D3 relaxation (40 atoms, 12 k-points, 7 steps): 71 s on 16 vCPUs (AMD EPYC)"}, {"method": "HSEsol", "program": "our DFT code", "values": {"formation energy": -2.647}, "minus_measured": {"formation energy": 0.045}, "volume_above_measured_percent": -2.7, "vCPU_hours": 9.6, "longest_run": "Our DFT code, HSEsol relaxation (40 atoms, 12 k-points, 10 steps): 32 min on 16 vCPUs (Intel Xeon)"}, {"method": "PBE0", "program": "our DFT code", "values": {"formation energy": -2.605}, "minus_measured": {"formation energy": 0.087}, "volume_above_measured_percent": -0.4, "vCPU_hours": 0.96, "longest_run": "Our DFT code, PBE0 relaxation (40 atoms, 12 k-points, 5 steps): 64 s on 16 vCPUs (AMD EPYC)"}, {"method": "r²SCAN0", "program": "our DFT code", "values": {"formation energy": -2.767}, "minus_measured": {"formation energy": -0.075}, "volume_above_measured_percent": -2.2, "vCPU_hours": 1.7, "longest_run": "Our DFT code, r²SCAN0 relaxation (40 atoms, 12 k-points, 7 steps): 3.0 min on 16 vCPUs (Intel Xeon)"}, {"method": "r²SCANh", "program": "our DFT code", "values": {"formation energy": -2.75}, "minus_measured": {"formation energy": -0.058}, "volume_above_measured_percent": -1.0, "vCPU_hours": 1.2, "longest_run": "Our DFT code, r²SCANh relaxation (40 atoms, 12 k-points, 6 steps): 2.0 min on 16 vCPUs (Intel Xeon)"}]}, "without_a_value": [{"methods": ["AM05 in VASP"], "why": "It ran, and gave no value of this that we count. Its report says: Elemental O couldn't be calculated in AM05, so there is no formation energy."}, {"methods": ["r²SCAN-L in VASP"], "why": "Our set-up doesn't run it."}, {"methods": ["OFR2 in VASP"], "why": "Our set-up doesn't run it."}]}